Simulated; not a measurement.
{"formula": "RbCl", "space_group": "Fm-3m", "property": "thermal conductivity of the lattice", "units": {"thermal conductivity of the lattice": "W/(m K)"}, "notes": ["Defects scatter too, so a real sample's value tends to lie below a perfect crystal's.", "The starting structure is a measured one from the Crystallography Open Database, with 2 atoms in the primitive cell.", "A method without structure_from relaxed the crystal itself. Its time sums all of its runs on this crystal, with any search of magnetic orders. A method with structure_from starts from that ground state, whose runs its time leaves out, and so does one with relaxed_again_from, which then relaxes the crystal by its own method. Runs on elements and free atoms, which many crystals share, are mostly left out too. Machines differ, so like runs' times can differ severalfold. K-points are counted before symmetry."], "measured": [{"quantity": "thermal conductivity of the lattice", "value": 2.8, "conditions": "at 300 K", "source": "quoted by Toher et al., arXiv:1407.7789, 2014"}], "calculated": {"other methods": [{"method": "Slack's formula on r²SCAN's elastic constants, at 300 K", "program": "dft", "structure_from": "r²SCAN", "calculation": "Christoffel's equation for sound", "notes": ["This is Slack's formula, with a Grüneisen parameter that is only guessed from Poisson's ratio. No scattering of phonons was calculated, and it is often over twofold off."], "values": {"thermal conductivity of the lattice": 2.11}, "minus_measured": {"thermal conductivity of the lattice": -0.69}, "vCPU_hours": 0.0067, "longest_run": "r²SCAN relaxation in a fixed cell for the elastic constants (2 atoms, 6×6×6 k-mesh, 1 step): 3 s on 4 vCPUs (Intel Xeon)"}]}}